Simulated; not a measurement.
{"formula": "CoSi", "space_group": "P2_13", "property": "formation and cohesive energy", "units": {"formation energy": "eV per atom", "cohesive energy": "eV per atom"}, "notes": ["A measured enthalpy of formation is usually for about 298 K, and from the elements in their standard states. It includes zero-point motion and the heat that the compound and its elements take up from 0 K, which a calculated formation energy leaves out.", "The starting structure is a measured one from the Crystallography Open Database, with 8 atoms in the primitive cell.", "Each ground state has the lowest of a few collinear magnetic orders, which needn't be the real crystal's.", "A method without structure_from relaxed the crystal itself. Its time sums all of its runs on this crystal, with any search of magnetic orders. A method with structure_from starts from that ground state, whose runs its time leaves out, and so does one with relaxed_again_from, which then relaxes the crystal by its own method. Runs on elements and free atoms, which many crystals share, are mostly left out too. Machines differ, so like runs' times can differ severalfold. K-points are counted before symmetry."], "measured": [{"quantity": "enthalpy of formation", "value": -0.49, "conditions": "give or take 0.021, at 298 K, by Knudsen effusion mass spectrometry, taken here to be of the form with space group P2_13", "source": "Lexa et al., Chemistry of Materials, 1996"}, {"quantity": "cohesive energy", "value": 5.04, "conditions": "as an enthalpy, which we made from the first enthalpy of formation above and the elements' measured enthalpies of atomisation at 298 K", "source": "for the elements, McBride et al., NASA Glenn Coefficients for Calculating Thermodynamic Properties of Individual Species, 2002; Cox et al., CODATA Key Values for Thermodynamics, 1989", "remark": "Vibrations, and the free atoms' spin–orbit coupling, usually put such a value below the cohesive energy that is calculated without them, most of all with light or with heavy elements."}], "calculated": {"learned potentials": [{"method": "MACE-MPA-0 (a learned potential that was trained on PBE), at its own relaxed structure and not DFT's", "program": "UPET 0.3.1; MACE 0.3.16; ASE 3.30", "values": {"formation energy": -0.613}, "minus_measured": {"formation energy": -0.123}, "vCPU_hours": 0.42, "longest_run": "The learned potentials MACE-MPA-0, PET-MAD, PET-OMat and PET-OMATPES, relaxation in each (28 atoms): 50 s on 4 vCPUs (AMD EPYC)", "time_is_shared_with": ["PET-OMATPES", "PET-OMat"]}, {"method": "PET-OMat (a learned potential that was trained on PBE), at its own relaxed structure and not DFT's", "program": "UPET 0.3.1; MACE 0.3.16; ASE 3.30", "values": {"formation energy": -0.613}, "minus_measured": {"formation energy": -0.123}, "vCPU_hours": 0.42, "longest_run": "The learned potentials MACE-MPA-0, PET-MAD, PET-OMat and PET-OMATPES, relaxation in each (28 atoms): 50 s on 4 vCPUs (AMD EPYC)", "time_is_shared_with": ["PET-OMATPES", "MACE-MPA-0"]}, {"method": "PET-OMATPES (a learned potential that was trained on r²SCAN), at its own relaxed structure and not DFT's", "program": "UPET 0.3.1; MACE 0.3.16; ASE 3.30", "notes": ["In our tests against r²SCAN, PET-OMATPES's formation energies were typically 0.1 eV too low for each Co (with a scatter of 0.1)."], "values": {"formation energy": -0.491}, "minus_measured": {"formation energy": -0.001}, "vCPU_hours": 0.42, "longest_run": "The learned potentials MACE-MPA-0, PET-MAD, PET-OMat and PET-OMATPES, relaxation in each (28 atoms): 50 s on 4 vCPUs (AMD EPYC)", "time_is_shared_with": ["PET-OMat", "MACE-MPA-0"]}], "the local density approximation": [{"method": "LDA", "program": "our DFT code", "notes": ["Its PAW files were made for PBE, and in tests two programs' LDA formation energies typically differed by 0.01 eV per atom, and by 0.02 in oxides."], "values": {"formation energy": -0.77}, "minus_measured": {"formation energy": -0.28}, "magnetic_order": "none", "vCPU_hours": 0.22, "longest_run": "Our DFT code, LDA single point (16 atoms, 216 k-points, spin-polarised, light settings): 13 s on 16 vCPUs (AMD EPYC)"}], "GGAs": [{"method": "AM05", "program": "VASP 6.6.1", "values": {"formation energy": -0.782}, "minus_measured": {"formation energy": -0.292}, "magnetic_order": "none"}, {"method": "BLYP", "program": "our DFT code", "values": {"formation energy": -0.291}, "minus_measured": {"formation energy": 0.199}, "magnetic_order": "none", "vCPU_hours": 0.2, "longest_run": "Our DFT code, BLYP single point with band energies (8 atoms, 432 k-points, bands at 426 k-points): 14 s on 4 vCPUs (AMD EPYC)"}, {"method": "PBE", "program": "VASP 6.6.1", "values": {"formation energy": -0.604}, "minus_measured": {"formation energy": -0.114}, "magnetic_order": "none"}, {"method": "PBE", "program": "our DFT code", "values": {"formation energy": -0.605}, "minus_measured": {"formation energy": -0.115}, "magnetic_order": "none", "vCPU_hours": 0.22, "longest_run": "Our DFT code, PBE single point with band energies (8 atoms, 500 k-points, bands at 425 k-points): 14 s on 4 vCPUs (AMD EPYC)"}, {"method": "PBEsol", "program": "our DFT code", "values": {"formation energy": -0.729}, "minus_measured": {"formation energy": -0.239}, "magnetic_order": "none", "vCPU_hours": 0.22, "longest_run": "Our DFT code, PBEsol single point (16 atoms, 6×6×6 k-mesh, spin-polarised, light settings): 23 s on 4 vCPUs (Intel Xeon)"}, {"method": "PBEsol", "program": "VASP 6.6.1", "values": {"formation energy": -0.729}, "minus_measured": {"formation energy": -0.239}, "magnetic_order": "none"}, {"method": "revPBE", "program": "our DFT code", "values": {"formation energy": -0.565}, "minus_measured": {"formation energy": -0.075}, "magnetic_order": "none", "vCPU_hours": 0.26, "longest_run": "Our DFT code, revPBE single point (16 atoms, 216 k-points, spin-polarised, light settings): 20 s on 16 vCPUs (Intel Xeon)"}, {"method": "RPBE", "program": "our DFT code", "values": {"formation energy": -0.549}, "minus_measured": {"formation energy": -0.059}, "magnetic_order": "none", "vCPU_hours": 0.26, "longest_run": "Our DFT code, RPBE single point (8 atoms, 432 k-points, spin-polarised, light settings): 25 s on 4 vCPUs (Intel Xeon)"}], "GGAs with dispersion forces": [{"method": "BEEF-vdW", "program": "VASP 6.6.1", "values": {"formation energy": -0.545}, "minus_measured": {"formation energy": -0.055}, "magnetic_order": "none"}, {"method": "optB86b-vdW", "program": "VASP 6.6.1", "values": {"formation energy": -0.597}, "minus_measured": {"formation energy": -0.107}, "magnetic_order": "none"}, {"method": "optB88-vdW", "program": "VASP 6.6.1", "values": {"formation energy": -0.481}, "minus_measured": {"formation energy": 0.009}, "magnetic_order": "none"}, {"method": "PBE+D3", "program": "our DFT code", "values": {"formation energy": -0.738}, "minus_measured": {"formation energy": -0.248}, "magnetic_order": "none", "vCPU_hours": 0.25, "longest_run": "Our DFT code, PBE+D3 single point (16 atoms, 216 k-points, spin-polarised, light settings): 20 s on 16 vCPUs (Intel Xeon)"}, {"method": "rev-vdW-DF2", "program": "VASP 6.6.1", "values": {"formation energy": -0.595}, "minus_measured": {"formation energy": -0.105}, "magnetic_order": "none"}, {"method": "revPBE+D3", "program": "our DFT code", "values": {"formation energy": -0.83}, "minus_measured": {"formation energy": -0.34}, "magnetic_order": "none", "vCPU_hours": 0.2, "longest_run": "Our DFT code, revPBE+D3 single point with band energies (8 atoms, 9×9×9 k-mesh, bands at 508 k-points): 13 s on 4 vCPUs (AMD EPYC)"}, {"method": "rVV10", "program": "VASP 6.6.1", "values": {"formation energy": -0.487}, "minus_measured": {"formation energy": 0.003}, "magnetic_order": "none"}, {"method": "vdW-DF-cx", "program": "VASP 6.6.1", "values": {"formation energy": -0.659}, "minus_measured": {"formation energy": -0.169}, "magnetic_order": "none"}, {"method": "vdW-DF2", "program": "VASP 6.6.1", "values": {"formation energy": -0.207}, "minus_measured": {"formation energy": 0.283}, "magnetic_order": "none"}, {"method": "vdW-DF3-opt2", "program": "VASP 6.6.1", "values": {"formation energy": -0.607}, "minus_measured": {"formation energy": -0.117}, "magnetic_order": "none"}, {"method": "BEEF-vdW, with its ensemble's spread", "program": "VASP 6.6.1", "relaxed_again_from": "r²SCAN", "uncertainty_of_the_calculation": {"formation energy": 0.21}, "values": {"formation energy": -0.545}, "minus_measured": {"formation energy": -0.055}}], "meta-GGAs": [{"method": "LAK", "program": "VASP 6.6.1", "values": {"formation energy": -0.203}, "minus_measured": {"formation energy": 0.287}, "magnetic_order": "antiferromagnetic"}, {"method": "MS2", "program": "VASP 6.6.1", "values": {"formation energy": -0.382}, "minus_measured": {"formation energy": 0.108}, "magnetic_order": "none", "notes_on_the_results": {"notes": ["Its formation energy is from ferromagnetic fcc Co (space group Fm-3m, not its usual form) and Si (space group Fd-3m)."]}}, {"method": "OFR2", "program": "VASP 6.6.1", "notes": ["In our tests this functional took one or more elements, which it isn't run on, to energies that seem too low by over 0.1 eV per atom. A compound could do the same."], "values": {"formation energy": -0.567}, "minus_measured": {"formation energy": -0.077}, "magnetic_order": "none"}, {"method": "revTPSS", "program": "VASP 6.6.1", "notes": ["In our tests this functional took one or more elements, which it isn't run on, to energies that seem too low by over 0.1 eV per atom. A compound could do the same."], "values": {"formation energy": -0.735}, "minus_measured": {"formation energy": -0.245}, "magnetic_order": "none"}, {"method": "r²SCAN", "program": "our DFT code", "values": {"formation energy": -0.479, "cohesive energy": 5.18}, "minus_measured": {"formation energy": 0.011, "cohesive energy": 0.14}, "magnetic_order": "none", "vCPU_hours": 0.46, "longest_run": "Our DFT code, r²SCAN single point (8 atoms, 432 k-points, spin-polarised, light settings): 33 s on 4 vCPUs (Intel Xeon)", "notes_on_the_results": {"notes": ["Its formation energy is from ferromagnetic fcc Co (space group Fm-3m, lower in r²SCAN than its usual form) and Si (space group Fd-3m)."]}}, {"method": "r²SCAN", "program": "VASP 6.6.1", "values": {"formation energy": -0.474, "cohesive energy": 5.16}, "minus_measured": {"formation energy": 0.016, "cohesive energy": 0.12}, "magnetic_order": "none", "notes_on_the_results": {"notes": ["Its formation energy is from ferromagnetic fcc Co (space group Fm-3m, lower in r²SCAN than its usual form) and Si (space group Fd-3m)."]}}, {"method": "r²SCAN", "program": "ABINIT 10.8.3", "values": {"formation energy": -0.475}, "minus_measured": {"formation energy": 0.015}, "magnetic_order": "none", "notes_on_the_results": {"notes": ["Its formation energy is from ferromagnetic fcc Co (space group Fm-3m, lower in r²SCAN than its usual form) and Si (space group Fd-3m)."]}}, {"method": "r²SCAN+D3", "program": "our DFT code", "values": {"formation energy": -0.548}, "minus_measured": {"formation energy": -0.058}, "magnetic_order": "none", "vCPU_hours": 0.51, "longest_run": "Our DFT code, r²SCAN+D3 single point (16 atoms, 216 k-points, spin-polarised, light settings): 27 s on 16 vCPUs (Intel Xeon)"}, {"method": "r²SCAN+D4", "program": "our DFT code", "values": {"formation energy": -0.527}, "minus_measured": {"formation energy": -0.037}, "magnetic_order": "none", "vCPU_hours": 0.35, "longest_run": "Our DFT code, r²SCAN+D4 single point (16 atoms, 216 k-points, spin-polarised, light settings): 23 s on 16 vCPUs (Intel Xeon)"}, {"method": "r²SCAN+rVV10", "program": "our DFT code", "values": {"formation energy": -0.504, "cohesive energy": 5.41}, "minus_measured": {"formation energy": -0.014, "cohesive energy": 0.37}, "magnetic_order": "none", "vCPU_hours": 0.56, "longest_run": "Our DFT code, r²SCAN+rVV10 single point (16 atoms, 216 k-points, spin-polarised, light settings): 33 s on 16 vCPUs (AMD EPYC)", "notes_on_the_results": {"notes": ["Its formation energy is from ferromagnetic fcc Co (space group Fm-3m, lower in r²SCAN+rVV10 than its usual form) and Si (space group Fd-3m)."]}}, {"method": "r²SCAN-L", "program": "VASP 6.6.1", "notes": ["In our tests this functional took one or more elements, which it isn't run on, to energies that seem too low by over 0.1 eV per atom. A compound could do the same."], "values": {"formation energy": -0.439}, "minus_measured": {"formation energy": 0.051}, "magnetic_order": "none", "notes_on_the_results": {"notes": ["Its formation energy is from ferromagnetic fcc Co (space group Fm-3m, not its usual form) and Si (space group Fd-3m)."]}}], "hybrid functionals": [{"method": "B3LYP", "program": "our DFT code", "values": {"formation energy": -0.109}, "minus_measured": {"formation energy": 0.381}, "magnetic_order": "none", "vCPU_hours": 1.2, "longest_run": "Our DFT code, B3LYP relaxation (8 atoms, 128 k-points, 6 steps): 63 s on 16 vCPUs (AMD EPYC)"}, {"method": "HSE06", "program": "our DFT code", "values": {"formation energy": -0.35}, "minus_measured": {"formation energy": 0.14}, "magnetic_order": "ferromagnetic", "vCPU_hours": 2.7, "longest_run": "Our DFT code, HSE06 relaxation (8 atoms, 128 k-points, spin-polarised, 6 steps): 5.3 min on 16 vCPUs (Intel Xeon)"}, {"method": "HSE06+D3", "program": "our DFT code", "values": {"formation energy": -0.507}, "minus_measured": {"formation energy": -0.017}, "magnetic_order": "ferromagnetic", "vCPU_hours": 2.7, "longest_run": "Our DFT code, HSE06+D3 relaxation (8 atoms, 128 k-points, spin-polarised, 5 steps): 2.5 min on 16 vCPUs (AMD EPYC)"}, {"method": "HSEsol", "program": "our DFT code", "values": {"formation energy": -0.419}, "minus_measured": {"formation energy": 0.071}, "magnetic_order": "none", "vCPU_hours": 1.0, "longest_run": "Our DFT code, HSEsol relaxation (8 atoms, 128 k-points, 5 steps): 65 s on 16 vCPUs (AMD EPYC)"}, {"method": "PBE0", "program": "our DFT code", "values": {"formation energy": -0.367}, "minus_measured": {"formation energy": 0.123}, "magnetic_order": "ferromagnetic", "vCPU_hours": 3.9, "longest_run": "Our DFT code, PBE0 relaxation (8 atoms, 128 k-points, spin-polarised, 10 steps): 7.8 min on 16 vCPUs (Intel Xeon)"}, {"method": "r²SCAN0", "program": "our DFT code", "values": {"formation energy": -0.298}, "minus_measured": {"formation energy": 0.192}, "magnetic_order": "ferromagnetic", "vCPU_hours": 1.6, "longest_run": "Our DFT code, r²SCAN0 relaxation (8 atoms, 128 k-points, spin-polarised, 5 steps): 2.0 min on 16 vCPUs (AMD EPYC)", "notes_on_the_results": {"notes": ["Its formation energy is from hcp Co (space group P6_3/mmc, antiferromagnetic in the lowest state that our search found in r²SCAN0, unlike the real metal) and Si (space group Fd-3m)."]}}, {"method": "r²SCANh", "program": "our DFT code", "values": {"formation energy": -0.37}, "minus_measured": {"formation energy": 0.12}, "magnetic_order": "none", "vCPU_hours": 1.3, "longest_run": "Our DFT code, r²SCANh single point (8 atoms, 128 k-points, spin-polarised): 83 s on 16 vCPUs (AMD EPYC)"}], "the RPA": [{"method": "RPA", "program": "VASP 6.6.1", "structure_from": "r²SCAN", "qualified_as": {"formation energy": "from ferromagnetic hcp Co"}, "uncertainty_of_the_calculation": {"formation energy": 0.04, "cohesive energy": 0.31}, "notes": ["The RPA's orbitals, r²SCAN's and not PBEsol's, were chosen here partly because they matched measured energies and volumes slightly better, in tests that may have included this crystal."], "values": {"formation energy": -0.47, "cohesive energy": 4.81}, "minus_measured": {"formation energy": 0.02, "cohesive energy": -0.23}}]}, "without_a_value": [{"methods": ["PBE+U in our DFT code"], "why": "Our set-up doesn't run it: PBE+U's Hubbard U and elements' energies were fitted to oxides, and don't hold in an alloy."}, {"methods": ["SCAN in VASP"], "why": "Our set-up doesn't run it."}, {"methods": ["AFQMC on cohesion, on r²SCAN in our DFT code"], "why": "Our set-up doesn't run it: As it's set up here, AFQMC walks closed shells at one k-point, so it takes only an insulator without moments, and this crystal isn't one."}, {"methods": ["diffusion Monte Carlo on cohesion, on r²SCAN in our DFT code"], "why": "Our set-up doesn't run it: As it's set up here, diffusion Monte Carlo takes only an insulator without moments, and this crystal isn't one."}]}